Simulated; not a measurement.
{"formula": "TiN", "space_group": "Fm-3m", "property": "stiffness", "units": {"bulk modulus": "GPa", "isotropic shear modulus": "GPa", "isotropic Young's modulus": "GPa", "elastic constant C₁₁": "GPa", "elastic constant C₁₂": "GPa", "elastic constant C₄₄": "GPa", "hardness": "GPa"}, "notes": ["Crystals usually soften as they warm, so a modulus that is measured at room temperature tends to lie below the true one at 0 K.", "A hardness depends on the load, and on the sample's defects and grain size.", "Where a quantity has two measured values, the differences are from the first that is of the same thing as the calculation.", "The starting structure is a measured one from the Crystallography Open Database, with 2 atoms in the primitive cell.", "Each ground state has the lowest of a few collinear magnetic orders, which needn't be the real crystal's.", "A method without structure_from relaxed the crystal itself. Its time sums all of its runs on this crystal, with any search of magnetic orders. A method with structure_from starts from that ground state, whose runs its time leaves out, and so does one with relaxed_again_from, which then relaxes the crystal by its own method. Runs on elements and free atoms, which many crystals share, are mostly left out too. Machines differ, so like runs' times can differ severalfold. K-points are counted before symmetry."], "notes_on_several_methods": [{"methods": ["B3LYP", "PBE0", "r²SCAN0", "r²SCANh"], "note": "With unscreened exchange a metal's shear constants may be further off."}], "caution": "Some of these results are doubtful; see the notes after them.", "measured": [{"quantity": "bulk modulus", "value": 282, "conditions": "with its pressure derivative fixed at 4, by x-ray diffraction under nonhydrostatic compression", "source": "Chen et al., Journal of Applied Physics, 2010"}, {"quantity": "bulk modulus", "value": 318.3, "conditions": "from the elastic constants, on a single-crystal film", "source": "assessed by Cañas and Ambacher, arXiv:2609.18365, 2026"}, {"quantity": "isotropic shear modulus", "value": 187, "conditions": "at room temperature, from the elastic constants, on a single crystal", "source": "assessed by Lu et al., Acta Materialia, 2007"}, {"quantity": "isotropic Young's modulus", "value": 469, "conditions": "at room temperature, from the elastic constants, on a single crystal", "source": "assessed by Lu et al., Acta Materialia, 2007"}, {"quantity": "isotropic Poisson's ratio", "value": 0.254, "conditions": "at room temperature, from the elastic constants, on a single crystal", "source": "assessed by Lu et al., Acta Materialia, 2007"}, {"quantity": "elastic constant C₁₁", "value": 625, "conditions": "by line-focus acoustic microscopy, on a single-crystal film", "source": "quoted by Cañas and Ambacher, arXiv:2609.18365, 2026"}, {"quantity": "elastic constant C₁₂", "value": 165, "conditions": "by line-focus acoustic microscopy, on a single-crystal film", "source": "quoted by Cañas and Ambacher, arXiv:2609.18365, 2026"}, {"quantity": "elastic constant C₄₄", "value": 163, "conditions": "by line-focus acoustic microscopy, on a single-crystal film", "source": "quoted by Cañas and Ambacher, arXiv:2609.18365, 2026"}, {"quantity": "hardness", "value": 18, "conditions": "an asymptotic Vickers hardness, by indentation, on a single crystal", "source": "Wang et al., Crystal Growth and Design, 2015"}], "calculated": {"learned potentials": [{"method": "PET-MAD, Reuss's bound at 300 K, on a structure that the potential relaxed and DFT didn't", "program": "the learned potential PET-MAD", "relaxed_again_from": "r²SCAN", "calculation": "quasi-harmonic phonons in a learned potential", "values": {"bulk modulus": 241}, "details": {"bulk modulus": "and 248.5 at 0 K without vibrations"}, "minus_measured": {"bulk modulus": -41}, "vCPU_hours": 0.044, "longest_run": "The learned potential PET-MAD, relaxation, and quasi-harmonic phonons in supercells (2-atom unit cell): 29 s on 4 vCPUs (AMD EPYC)"}, {"method": "PET-OMAD, Reuss's bound at 300 K, on a structure that the potential relaxed and DFT didn't", "program": "the learned potential PET-OMAD", "relaxed_again_from": "r²SCAN", "calculation": "quasi-harmonic phonons in a learned potential", "values": {"bulk modulus": 264}, "details": {"bulk modulus": "and 271.5 at 0 K without vibrations"}, "minus_measured": {"bulk modulus": -18}, "vCPU_hours": 0.033, "longest_run": "The learned potential PET-OMAD, relaxation, and quasi-harmonic phonons in supercells (2-atom unit cell): 23 s on 4 vCPUs (AMD EPYC)"}, {"method": "PET-OMat, Reuss's bound at 300 K, on a structure that the potential relaxed and DFT didn't", "program": "the learned potential PET-OMat", "relaxed_again_from": "r²SCAN", "calculation": "quasi-harmonic phonons in a learned potential", "values": {"bulk modulus": 263}, "details": {"bulk modulus": "and 271.1 at 0 K without vibrations"}, "minus_measured": {"bulk modulus": -19}, "vCPU_hours": 0.033, "longest_run": "The learned potential PET-OMat, relaxation, and quasi-harmonic phonons in supercells (2-atom unit cell): 23 s on 4 vCPUs (AMD EPYC)"}], "the local density approximation": [{"method": "LDA", "program": "our DFT code", "structure_from": "LDA", "calculation": "small strains", "values": {"bulk modulus": 322, "isotropic shear modulus": 214, "isotropic Young's modulus": 525, "isotropic Poisson's ratio": 0.228, "elastic constant C₁₁": 696, "elastic constant C₁₂": 135, "elastic constant C₄₄": 178}, "minus_measured": {"bulk modulus": 40, "isotropic shear modulus": 27, "isotropic Young's modulus": 56, "isotropic Poisson's ratio": -0.026, "elastic constant C₁₁": 71, "elastic constant C₁₂": -30, "elastic constant C₄₄": 15}, "vCPU_hours": 0.031, "longest_run": "Our DFT code, LDA relaxation in a fixed cell for the elastic constants (2 atoms, 28×28×28 k-mesh, 1 step): 4 s on 16 vCPUs (Intel Xeon)"}], "GGAs": [{"method": "AM05", "program": "VASP 6.6.1", "structure_from": "AM05", "calculation": "small strains", "values": {"bulk modulus": 301, "isotropic shear modulus": 203, "isotropic Young's modulus": 498, "isotropic Poisson's ratio": 0.225, "elastic constant C₁₁": 649, "elastic constant C₁₂": 127, "elastic constant C₄₄": 172}, "minus_measured": {"bulk modulus": 19, "isotropic shear modulus": 16, "isotropic Young's modulus": 29, "isotropic Poisson's ratio": -0.029, "elastic constant C₁₁": 24, "elastic constant C₁₂": -38, "elastic constant C₄₄": 9}}, {"method": "BLYP", "program": "our DFT code", "structure_from": "BLYP", "calculation": "small strains", "values": {"bulk modulus": 258, "isotropic shear modulus": 173, "isotropic Young's modulus": 424, "isotropic Poisson's ratio": 0.226, "elastic constant C₁₁": 517, "elastic constant C₁₂": 128, "elastic constant C₄₄": 160}, "minus_measured": {"bulk modulus": -24, "isotropic shear modulus": -14, "isotropic Young's modulus": -45, "isotropic Poisson's ratio": -0.028, "elastic constant C₁₁": -108, "elastic constant C₁₂": -37, "elastic constant C₄₄": -3}, "vCPU_hours": 0.036, "longest_run": "Our DFT code, BLYP relaxation in a fixed cell for the elastic constants (2 atoms, 27×27×27 k-mesh, 1 step): 5 s on 16 vCPUs (Intel Xeon)"}, {"method": "PBE", "program": "our DFT code", "structure_from": "PBE", "calculation": "small strains", "values": {"bulk modulus": 279, "isotropic shear modulus": 187, "isotropic Young's modulus": 459, "isotropic Poisson's ratio": 0.226, "elastic constant C₁₁": 583, "elastic constant C₁₂": 127, "elastic constant C₄₄": 164}, "minus_measured": {"bulk modulus": -3, "isotropic shear modulus": 0, "isotropic Young's modulus": -10, "isotropic Poisson's ratio": -0.028, "elastic constant C₁₁": -42, "elastic constant C₁₂": -38, "elastic constant C₄₄": 1}, "vCPU_hours": 0.036, "longest_run": "Our DFT code, PBE relaxation in a fixed cell for the elastic constants (2 atoms, 27×27×27 k-mesh, 1 step): 4 s on 16 vCPUs (Intel Xeon)"}, {"method": "PBEsol", "program": "our DFT code", "structure_from": "PBEsol", "calculation": "small strains", "values": {"bulk modulus": 302, "isotropic shear modulus": 202, "isotropic Young's modulus": 497, "isotropic Poisson's ratio": 0.226, "elastic constant C₁₁": 648, "elastic constant C₁₂": 129, "elastic constant C₄₄": 171}, "minus_measured": {"bulk modulus": 20, "isotropic shear modulus": 15, "isotropic Young's modulus": 28, "isotropic Poisson's ratio": -0.028, "elastic constant C₁₁": 23, "elastic constant C₁₂": -36, "elastic constant C₄₄": 8}, "vCPU_hours": 0.027, "longest_run": "Our DFT code, PBEsol relaxation in a fixed cell for the elastic constants (2 atoms, 27×27×27 k-mesh, 1 step): 3 s on 16 vCPUs (AMD EPYC)"}, {"method": "PBEsol, Reuss's bound at 300 K, on the crystal relaxed again in that", "program": "Our DFT code; the learned potential PET-OMAD; the learned potential PET-MAD; the learned potential PET-OMat", "relaxed_again_from": "r²SCAN", "calculation": "quasi-harmonic phonons", "notes": ["Learned potentials only chose its wavevectors and screened its stability."], "values": {"bulk modulus": 289}, "details": {"bulk modulus": "and 299.9 at 0 K without vibrations"}, "minus_measured": {"bulk modulus": 7}, "vCPU_hours": 0.24, "longest_run": "Our DFT code, PBEsol single point (8 atoms, 385 k-points): 28 s on 4 vCPUs (Intel Xeon)"}, {"method": "revPBE", "program": "our DFT code", "structure_from": "revPBE", "calculation": "small strains", "values": {"bulk modulus": 267, "isotropic shear modulus": 181, "isotropic Young's modulus": 443, "isotropic Poisson's ratio": 0.224, "elastic constant C₁₁": 554, "elastic constant C₁₂": 124, "elastic constant C₄₄": 161}, "minus_measured": {"bulk modulus": -15, "isotropic shear modulus": -6, "isotropic Young's modulus": -26, "isotropic Poisson's ratio": -0.03, "elastic constant C₁₁": -71, "elastic constant C₁₂": -41, "elastic constant C₄₄": -2}, "vCPU_hours": 0.027, "longest_run": "Our DFT code, revPBE relaxation in a fixed cell for the elastic constants (2 atoms, 27×27×27 k-mesh, 1 step): 3 s on 16 vCPUs (Intel Xeon)"}, {"method": "RPBE", "program": "our DFT code", "structure_from": "RPBE", "calculation": "small strains", "values": {"bulk modulus": 263, "isotropic shear modulus": 178, "isotropic Young's modulus": 436, "isotropic Poisson's ratio": 0.224, "elastic constant C₁₁": 543, "elastic constant C₁₂": 123, "elastic constant C₄₄": 160}, "minus_measured": {"bulk modulus": -19, "isotropic shear modulus": -9, "isotropic Young's modulus": -33, "isotropic Poisson's ratio": -0.03, "elastic constant C₁₁": -82, "elastic constant C₁₂": -42, "elastic constant C₄₄": -3}, "vCPU_hours": 0.053, "longest_run": "Our DFT code, RPBE relaxation in a fixed cell for the elastic constants (2 atoms, 27×27×27 k-mesh, 1 step): 9 s on 16 vCPUs (Intel Xeon)"}], "GGAs with dispersion forces": [{"method": "BEEF-vdW", "program": "VASP 6.6.1", "structure_from": "BEEF-vdW", "calculation": "small strains", "values": {"bulk modulus": 274, "isotropic shear modulus": 184, "isotropic Young's modulus": 452, "isotropic Poisson's ratio": 0.225, "elastic constant C₁₁": 576, "elastic constant C₁₂": 123, "elastic constant C₄₄": 161}, "minus_measured": {"bulk modulus": -8, "isotropic shear modulus": -3, "isotropic Young's modulus": -17, "isotropic Poisson's ratio": -0.029, "elastic constant C₁₁": -49, "elastic constant C₁₂": -42, "elastic constant C₄₄": -2}}, {"method": "optB86b-vdW", "program": "VASP 6.6.1", "structure_from": "optB86b-vdW", "calculation": "small strains", "values": {"bulk modulus": 292, "isotropic shear modulus": 196, "isotropic Young's modulus": 481, "isotropic Poisson's ratio": 0.225, "elastic constant C₁₁": 626, "elastic constant C₁₂": 125, "elastic constant C₄₄": 167}, "minus_measured": {"bulk modulus": 10, "isotropic shear modulus": 9, "isotropic Young's modulus": 12, "isotropic Poisson's ratio": -0.029, "elastic constant C₁₁": 1, "elastic constant C₁₂": -40, "elastic constant C₄₄": 4}}, {"method": "optB88-vdW", "program": "VASP 6.6.1", "structure_from": "optB88-vdW", "calculation": "small strains", "values": {"bulk modulus": 285, "isotropic shear modulus": 191, "isotropic Young's modulus": 468, "isotropic Poisson's ratio": 0.226, "elastic constant C₁₁": 600, "elastic constant C₁₂": 127, "elastic constant C₄₄": 165}, "minus_measured": {"bulk modulus": 3, "isotropic shear modulus": 4, "isotropic Young's modulus": -1, "isotropic Poisson's ratio": -0.028, "elastic constant C₁₁": -25, "elastic constant C₁₂": -38, "elastic constant C₄₄": 2}}, {"method": "PBE+D3", "program": "our DFT code", "structure_from": "PBE+D3", "calculation": "small strains", "values": {"bulk modulus": 298, "isotropic shear modulus": 202, "isotropic Young's modulus": 494, "isotropic Poisson's ratio": 0.223, "elastic constant C₁₁": 648, "elastic constant C₁₂": 122, "elastic constant C₄₄": 169}, "minus_measured": {"bulk modulus": 16, "isotropic shear modulus": 15, "isotropic Young's modulus": 25, "isotropic Poisson's ratio": -0.031, "elastic constant C₁₁": 23, "elastic constant C₁₂": -43, "elastic constant C₄₄": 6}, "vCPU_hours": 0.058, "longest_run": "Our DFT code, PBE+D3 relaxation in a fixed cell for the elastic constants (2 atoms, 27×27×27 k-mesh, 1 step): 9 s on 16 vCPUs (Intel Xeon)"}, {"method": "rev-vdW-DF2", "program": "VASP 6.6.1", "structure_from": "rev-vdW-DF2", "calculation": "small strains", "values": {"bulk modulus": 290, "isotropic shear modulus": 196, "isotropic Young's modulus": 480, "isotropic Poisson's ratio": 0.225, "elastic constant C₁₁": 622, "elastic constant C₁₂": 125, "elastic constant C₄₄": 167}, "minus_measured": {"bulk modulus": 8, "isotropic shear modulus": 9, "isotropic Young's modulus": 11, "isotropic Poisson's ratio": -0.029, "elastic constant C₁₁": -3, "elastic constant C₁₂": -40, "elastic constant C₄₄": 4}}, {"method": "revPBE+D3", "program": "our DFT code", "structure_from": "revPBE+D3", "calculation": "small strains", "values": {"bulk modulus": 304, "isotropic shear modulus": 210, "isotropic Young's modulus": 511, "isotropic Poisson's ratio": 0.219, "elastic constant C₁₁": 683, "elastic constant C₁₂": 114, "elastic constant C₄₄": 171}, "minus_measured": {"bulk modulus": 22, "isotropic shear modulus": 23, "isotropic Young's modulus": 42, "isotropic Poisson's ratio": -0.035, "elastic constant C₁₁": 58, "elastic constant C₁₂": -51, "elastic constant C₄₄": 8}, "vCPU_hours": 0.04, "longest_run": "Our DFT code, revPBE+D3 relaxation in a fixed cell for the elastic constants (2 atoms, 28×28×28 k-mesh, 1 step): 5 s on 16 vCPUs (Intel Xeon)"}, {"method": "rVV10", "program": "VASP 6.6.1", "structure_from": "rVV10", "calculation": "small strains", "values": {"bulk modulus": 271, "isotropic shear modulus": 180, "isotropic Young's modulus": 442, "isotropic Poisson's ratio": 0.228, "elastic constant C₁₁": 561, "elastic constant C₁₂": 126, "elastic constant C₄₄": 158}, "minus_measured": {"bulk modulus": -11, "isotropic shear modulus": -7, "isotropic Young's modulus": -27, "isotropic Poisson's ratio": -0.026, "elastic constant C₁₁": -64, "elastic constant C₁₂": -39, "elastic constant C₄₄": -5}}, {"method": "vdW-DF-cx", "program": "VASP 6.6.1", "structure_from": "vdW-DF-cx", "calculation": "small strains", "values": {"bulk modulus": 299, "isotropic shear modulus": 201, "isotropic Young's modulus": 492, "isotropic Poisson's ratio": 0.225, "elastic constant C₁₁": 646, "elastic constant C₁₂": 125, "elastic constant C₄₄": 169}, "minus_measured": {"bulk modulus": 17, "isotropic shear modulus": 14, "isotropic Young's modulus": 23, "isotropic Poisson's ratio": -0.029, "elastic constant C₁₁": 21, "elastic constant C₁₂": -40, "elastic constant C₄₄": 6}}, {"method": "vdW-DF2", "program": "VASP 6.6.1", "structure_from": "vdW-DF2", "calculation": "small strains", "values": {"bulk modulus": 246, "isotropic shear modulus": 165, "isotropic Young's modulus": 404, "isotropic Poisson's ratio": 0.226, "elastic constant C₁₁": 493, "elastic constant C₁₂": 123, "elastic constant C₄₄": 152}, "minus_measured": {"bulk modulus": -36, "isotropic shear modulus": -22, "isotropic Young's modulus": -65, "isotropic Poisson's ratio": -0.028, "elastic constant C₁₁": -132, "elastic constant C₁₂": -42, "elastic constant C₄₄": -11}}, {"method": "vdW-DF3-opt2", "program": "VASP 6.6.1", "structure_from": "vdW-DF3-opt2", "calculation": "small strains", "values": {"bulk modulus": 293, "isotropic shear modulus": 198, "isotropic Young's modulus": 484, "isotropic Poisson's ratio": 0.225, "elastic constant C₁₁": 630, "elastic constant C₁₂": 125, "elastic constant C₄₄": 168}, "minus_measured": {"bulk modulus": 11, "isotropic shear modulus": 11, "isotropic Young's modulus": 15, "isotropic Poisson's ratio": -0.029, "elastic constant C₁₁": 5, "elastic constant C₁₂": -40, "elastic constant C₄₄": 5}}], "meta-GGAs": [{"method": "LAK", "program": "VASP 6.6.1", "structure_from": "LAK", "calculation": "small strains", "values": {"bulk modulus": 288, "isotropic shear modulus": 196, "isotropic Young's modulus": 479, "isotropic Poisson's ratio": 0.223, "elastic constant C₁₁": 602, "elastic constant C₁₂": 131, "elastic constant C₄₄": 173}, "minus_measured": {"bulk modulus": 6, "isotropic shear modulus": 9, "isotropic Young's modulus": 10, "isotropic Poisson's ratio": -0.031, "elastic constant C₁₁": -23, "elastic constant C₁₂": -34, "elastic constant C₄₄": 10}}, {"method": "MS2", "program": "VASP 6.6.1", "structure_from": "MS2", "calculation": "small strains", "values": {"bulk modulus": 301, "isotropic shear modulus": 202, "isotropic Young's modulus": 495, "isotropic Poisson's ratio": 0.226, "elastic constant C₁₁": 639, "elastic constant C₁₂": 132, "elastic constant C₄₄": 173}, "minus_measured": {"bulk modulus": 19, "isotropic shear modulus": 15, "isotropic Young's modulus": 26, "isotropic Poisson's ratio": -0.028, "elastic constant C₁₁": 14, "elastic constant C₁₂": -33, "elastic constant C₄₄": 10}}, {"method": "OFR2", "program": "VASP 6.6.1", "structure_from": "OFR2", "calculation": "small strains", "values": {"bulk modulus": 300, "isotropic shear modulus": 200, "isotropic Young's modulus": 491, "isotropic Poisson's ratio": 0.227, "elastic constant C₁₁": 631, "elastic constant C₁₂": 134, "elastic constant C₄₄": 173}, "minus_measured": {"bulk modulus": 18, "isotropic shear modulus": 13, "isotropic Young's modulus": 22, "isotropic Poisson's ratio": -0.027, "elastic constant C₁₁": 6, "elastic constant C₁₂": -31, "elastic constant C₄₄": 10}}, {"method": "revTPSS", "program": "VASP 6.6.1", "structure_from": "revTPSS", "calculation": "small strains", "values": {"bulk modulus": 292, "isotropic shear modulus": 197, "isotropic Young's modulus": 483, "isotropic Poisson's ratio": 0.224, "elastic constant C₁₁": 635, "elastic constant C₁₂": 121, "elastic constant C₄₄": 165}, "minus_measured": {"bulk modulus": 10, "isotropic shear modulus": 10, "isotropic Young's modulus": 14, "isotropic Poisson's ratio": -0.03, "elastic constant C₁₁": 10, "elastic constant C₁₂": -44, "elastic constant C₄₄": 2}}, {"method": "r²SCAN", "program": "our DFT code", "structure_from": "r²SCAN", "calculation": "small strains", "values": {"bulk modulus": 298, "isotropic shear modulus": 202, "isotropic Young's modulus": 495, "isotropic Poisson's ratio": 0.223, "elastic constant C₁₁": 621, "elastic constant C₁₂": 136, "elastic constant C₄₄": 179}, "minus_measured": {"bulk modulus": 16, "isotropic shear modulus": 15, "isotropic Young's modulus": 26, "isotropic Poisson's ratio": -0.031, "elastic constant C₁₁": -4, "elastic constant C₁₂": -29, "elastic constant C₄₄": 16}, "vCPU_hours": 0.12, "longest_run": "Our DFT code, r²SCAN relaxation in a fixed cell for the elastic constants (2 atoms, 27×27×27 k-mesh, 1 step): 20 s on 16 vCPUs (Intel Xeon)"}, {"method": "r²SCAN", "program": "VASP 6.6.1", "structure_from": "r²SCAN", "calculation": "small strains", "values": {"bulk modulus": 298, "isotropic shear modulus": 202, "isotropic Young's modulus": 495, "isotropic Poisson's ratio": 0.223, "elastic constant C₁₁": 621, "elastic constant C₁₂": 136, "elastic constant C₄₄": 179}, "minus_measured": {"bulk modulus": 16, "isotropic shear modulus": 15, "isotropic Young's modulus": 26, "isotropic Poisson's ratio": -0.031, "elastic constant C₁₁": -4, "elastic constant C₁₂": -29, "elastic constant C₄₄": 16}}, {"method": "r²SCAN+D3", "program": "our DFT code", "structure_from": "r²SCAN+D3", "calculation": "small strains", "values": {"bulk modulus": 306, "isotropic shear modulus": 209, "isotropic Young's modulus": 511, "isotropic Poisson's ratio": 0.222, "elastic constant C₁₁": 651, "elastic constant C₁₂": 134, "elastic constant C₄₄": 182}, "minus_measured": {"bulk modulus": 24, "isotropic shear modulus": 22, "isotropic Young's modulus": 42, "isotropic Poisson's ratio": -0.032, "elastic constant C₁₁": 26, "elastic constant C₁₂": -31, "elastic constant C₄₄": 19}, "vCPU_hours": 0.16, "longest_run": "Our DFT code, r²SCAN+D3 relaxation in a fixed cell for the elastic constants (2 atoms, 27×27×27 k-mesh, 1 step): 23 s on 16 vCPUs (Intel Xeon)"}, {"method": "r²SCAN+D4", "program": "our DFT code", "structure_from": "r²SCAN+D4", "calculation": "small strains", "values": {"bulk modulus": 301, "isotropic shear modulus": 208, "isotropic Young's modulus": 507, "isotropic Poisson's ratio": 0.22, "elastic constant C₁₁": 637, "elastic constant C₁₂": 133, "elastic constant C₄₄": 183}, "minus_measured": {"bulk modulus": 19, "isotropic shear modulus": 21, "isotropic Young's modulus": 38, "isotropic Poisson's ratio": -0.034, "elastic constant C₁₁": 12, "elastic constant C₁₂": -32, "elastic constant C₄₄": 20}, "vCPU_hours": 0.072, "longest_run": "Our DFT code, r²SCAN+D4 relaxation in a fixed cell for the elastic constants (2 atoms, 27×27×27 k-mesh, 1 step): 8 s on 4 vCPUs (Intel Xeon)"}, {"method": "r²SCAN+rVV10", "program": "our DFT code", "structure_from": "r²SCAN+rVV10", "calculation": "small strains", "values": {"bulk modulus": 303, "isotropic shear modulus": 206, "isotropic Young's modulus": 503, "isotropic Poisson's ratio": 0.223, "elastic constant C₁₁": 638, "elastic constant C₁₂": 135, "elastic constant C₄₄": 180}, "minus_measured": {"bulk modulus": 21, "isotropic shear modulus": 19, "isotropic Young's modulus": 34, "isotropic Poisson's ratio": -0.031, "elastic constant C₁₁": 13, "elastic constant C₁₂": -30, "elastic constant C₄₄": 17}, "vCPU_hours": 0.067, "longest_run": "Our DFT code, r²SCAN+rVV10 relaxation in a fixed cell for the elastic constants (2 atoms, 27×27×27 k-mesh, 1 step): 10 s on 16 vCPUs (Intel Xeon)"}, {"method": "r²SCAN, Reuss's bound at 300 K", "program": "Our DFT code; the learned potential PET-OMAD; the learned potential PET-MAD; the learned potential PET-OMat", "structure_from": "r²SCAN", "calculation": "quasi-harmonic phonons", "notes": ["Learned potentials only chose its wavevectors and screened its stability."], "values": {"bulk modulus": 284}, "details": {"bulk modulus": "and 295.1 at 0 K without vibrations"}, "minus_measured": {"bulk modulus": 2}, "vCPU_hours": 0.45, "longest_run": "Our DFT code, r²SCAN single point (8 atoms, 385 k-points): 57 s on 4 vCPUs (Intel Xeon)"}, {"method": "SCAN", "program": "VASP 6.6.1", "structure_from": "SCAN", "calculation": "small strains", "values": {"bulk modulus": 302, "isotropic shear modulus": 204, "isotropic Young's modulus": 499, "isotropic Poisson's ratio": 0.224, "elastic constant C₁₁": 634, "elastic constant C₁₂": 136, "elastic constant C₄₄": 178}, "minus_measured": {"bulk modulus": 20, "isotropic shear modulus": 17, "isotropic Young's modulus": 30, "isotropic Poisson's ratio": -0.03, "elastic constant C₁₁": 9, "elastic constant C₁₂": -29, "elastic constant C₄₄": 15}}], "hybrid functionals": [{"method": "B3LYP", "program": "our DFT code", "structure_from": "B3LYP", "calculation": "small strains in a hybrid", "notes": ["Our DFT code strained the relaxed crystal in B3LYP. Its stresses are corrected for a coarse k-mesh by runs of r²SCAN."], "caution": "Some of these results are doubtful; see the notes after them.", "values": {"bulk modulus": 292, "isotropic shear modulus": 193, "isotropic Young's modulus": 475, "isotropic Poisson's ratio": 0.228, "elastic constant C₁₁": 577, "elastic constant C₁₂": 149, "elastic constant C₄₄": 181}, "minus_measured": {"bulk modulus": 10, "isotropic shear modulus": 6, "isotropic Young's modulus": 6, "isotropic Poisson's ratio": -0.026, "elastic constant C₁₁": -48, "elastic constant C₁₂": -16, "elastic constant C₄₄": 18}, "vCPU_hours": 2.3, "longest_run": "Our DFT code, B3LYP single point for the elastic constants (2 atoms, 15×15×15 k-mesh): 4.4 min on 16 vCPUs (Intel Xeon)", "notes_on_the_results": {"notes": ["With 3,375 k-points on the coarse mesh in place of 2,197, the bulk and shear moduli are 292 and 194 GPa, and single strains' stiffnesses move by up to 5%."]}}, {"method": "HSE06", "program": "our DFT code", "structure_from": "HSE06", "calculation": "small strains in HSE06", "notes": ["Our DFT code strained the relaxed crystal in HSE06. Its stresses are corrected for a coarse k-mesh by runs of r²SCAN."], "caution": "Some of these results are doubtful; see the notes after them.", "values": {"bulk modulus": 314, "isotropic shear modulus": 210, "isotropic Young's modulus": 516, "isotropic Poisson's ratio": 0.227, "elastic constant C₁₁": 649, "elastic constant C₁₂": 147, "elastic constant C₄₄": 187}, "minus_measured": {"bulk modulus": 32, "isotropic shear modulus": 23, "isotropic Young's modulus": 47, "isotropic Poisson's ratio": -0.027, "elastic constant C₁₁": 24, "elastic constant C₁₂": -18, "elastic constant C₄₄": 24}, "vCPU_hours": 1.3, "longest_run": "Our DFT code, HSE06 single point for the elastic constants (2 atoms, 15×15×15 k-mesh): 89 s on 16 vCPUs (AMD EPYC)", "notes_on_the_results": {"notes": ["With 3,375 k-points on the coarse mesh in place of 2,197, the bulk and shear moduli are 314 and 211 GPa, and single strains' stiffnesses move by up to 2%."]}}, {"method": "HSE06+D3", "program": "our DFT code", "structure_from": "HSE06+D3", "calculation": "small strains in HSE06", "notes": ["Our DFT code strained the relaxed crystal in HSE06+D3. Its stresses are corrected for a coarse k-mesh by runs of r²SCAN+rVV10."], "caution": "Some of these results are doubtful; see the notes after them.", "values": {"bulk modulus": 338, "isotropic shear modulus": 230, "isotropic Young's modulus": 562, "isotropic Poisson's ratio": 0.223, "elastic constant C₁₁": 734, "elastic constant C₁₂": 141, "elastic constant C₄₄": 194}, "minus_measured": {"bulk modulus": 56, "isotropic shear modulus": 43, "isotropic Young's modulus": 93, "isotropic Poisson's ratio": -0.031, "elastic constant C₁₁": 109, "elastic constant C₁₂": -24, "elastic constant C₄₄": 31}, "vCPU_hours": 1.4, "longest_run": "Our DFT code, HSE06+D3 single point for the elastic constants (2 atoms, 15×15×15 k-mesh): 1.8 min on 16 vCPUs (Intel Xeon)", "notes_on_the_results": {"notes": ["With 3,375 k-points on the coarse mesh in place of 2,197, the bulk and shear moduli are 338 and 230 GPa, and single strains' stiffnesses move by up to 2%."]}}, {"method": "HSEsol", "program": "our DFT code", "structure_from": "HSEsol", "calculation": "small strains in a hybrid", "notes": ["Our DFT code strained the relaxed crystal in HSEsol. Its stresses are corrected for a coarse k-mesh by runs of r²SCAN."], "caution": "Some of these results are doubtful; see the notes after them.", "values": {"bulk modulus": 331, "isotropic shear modulus": 221, "isotropic Young's modulus": 542, "isotropic Poisson's ratio": 0.227, "elastic constant C₁₁": 694, "elastic constant C₁₂": 149, "elastic constant C₄₄": 192}, "minus_measured": {"bulk modulus": 49, "isotropic shear modulus": 34, "isotropic Young's modulus": 73, "isotropic Poisson's ratio": -0.027, "elastic constant C₁₁": 69, "elastic constant C₁₂": -16, "elastic constant C₄₄": 29}, "vCPU_hours": 3.0, "longest_run": "Our DFT code, HSEsol single point for the elastic constants (2 atoms, 15×15×15 k-mesh): 4.5 min on 16 vCPUs (Intel Xeon)", "notes_on_the_results": {"notes": ["With 3,375 k-points on the coarse mesh in place of 2,197, the bulk and shear moduli are 331 and 221 GPa, and single strains' stiffnesses move by up to 2%."]}}, {"method": "PBE0", "program": "our DFT code", "structure_from": "PBE0", "calculation": "small strains in a hybrid", "magnetic_order_of_its_ground_state": "ferromagnetic, too faint to trust", "notes": ["Our DFT code strained the relaxed crystal in PBE0. Its largest moment is 0.05 μB. Its stresses are corrected for a coarse k-mesh by runs of r²SCAN."], "caution": "Some of these results are doubtful; see the notes after them.", "values": {"bulk modulus": 316, "isotropic shear modulus": 208, "isotropic Young's modulus": 511, "isotropic Poisson's ratio": 0.23, "elastic constant C₁₁": 641, "elastic constant C₁₂": 154, "elastic constant C₄₄": 187}, "minus_measured": {"bulk modulus": 34, "isotropic shear modulus": 21, "isotropic Young's modulus": 42, "isotropic Poisson's ratio": -0.024, "elastic constant C₁₁": 16, "elastic constant C₁₂": -11, "elastic constant C₄₄": 24}, "vCPU_hours": 5.4, "longest_run": "Our DFT code, PBE0 single point for the elastic constants (2 atoms, 15×15×15 k-mesh): 5.0 min on 16 vCPUs (Intel Xeon)", "notes_on_the_results": {"notes": ["With 3,375 k-points on the coarse mesh in place of 2,197, the bulk and shear moduli are 316 and 211 GPa, and single strains' stiffnesses move by up to 8%."]}}, {"method": "r²SCAN0", "program": "our DFT code", "structure_from": "r²SCAN0", "calculation": "small strains in a hybrid", "magnetic_order_of_its_ground_state": "antiferromagnetic, too faint to trust", "qualified_as": {"isotropic shear modulus": "perhaps far from converged in the k-mesh", "isotropic Young's modulus": "perhaps far from converged in the k-mesh", "isotropic Poisson's ratio": "perhaps far from converged in the k-mesh", "elastic constant C₁₁": "perhaps far from converged in the k-mesh", "elastic constant C₁₂": "perhaps far from converged in the k-mesh", "elastic constant C₄₄": "perhaps far from converged in the k-mesh"}, "notes": ["A hybrid's shear constants of a metal may be far from converged on this k-mesh, and any instability may be the mesh's. In one test in PBE0, C₁₁ − C₁₂ ran from −29 to +86 GPa over five meshes."], "caution": "Some of these results are doubtful; see the notes after them.", "values": {"bulk modulus": 324, "isotropic shear modulus": 217, "isotropic Young's modulus": 532, "isotropic Poisson's ratio": 0.226, "elastic constant C₁₁": 677, "elastic constant C₁₂": 147, "elastic constant C₄₄": 190}, "minus_measured": {"bulk modulus": 42}, "vCPU_hours": 47, "longest_run": "Our DFT code, r²SCAN0 relaxation in a fixed cell for the elastic constants (4 atoms, 648 k-points, spin-polarised, 1 step): 14 min on 16 vCPUs (Intel Xeon)", "notes_on_the_results": {"notes": ["Our DFT code strained the relaxed crystal in r²SCAN0. Its largest moment is 0.14 μB. Its stresses are corrected for a coarse k-mesh by runs of r²SCAN."]}}, {"method": "r²SCANh", "program": "our DFT code", "structure_from": "r²SCANh", "calculation": "small strains in a hybrid", "notes": ["Our DFT code strained the relaxed crystal in r²SCANh. Its stresses are corrected for a coarse k-mesh by runs of r²SCAN."], "caution": "Some of these results are doubtful; see the notes after them.", "values": {"bulk modulus": 309, "isotropic shear modulus": 209, "isotropic Young's modulus": 512, "isotropic Poisson's ratio": 0.224, "elastic constant C₁₁": 639, "elastic constant C₁₂": 144, "elastic constant C₄₄": 187}, "minus_measured": {"bulk modulus": 27, "isotropic shear modulus": 22, "isotropic Young's modulus": 43, "isotropic Poisson's ratio": -0.03, "elastic constant C₁₁": 14, "elastic constant C₁₂": -21, "elastic constant C₄₄": 24}, "vCPU_hours": 3.6, "longest_run": "Our DFT code, r²SCANh single point for the elastic constants (2 atoms, 15×15×15 k-mesh): 4.4 min on 16 vCPUs (Intel Xeon)", "notes_on_the_results": {"notes": ["With 3,375 k-points on the coarse mesh in place of 2,197, the bulk and shear moduli are 309 and 209 GPa, and single strains' stiffnesses move by up to 2%."]}}], "the RPA": [{"method": "RPA", "program": "VASP 6.6.1; our DFT code", "structure_from": "r²SCAN", "calculation": "the RPA on the bulk modulus", "uncertainty_of_the_calculation": {"bulk modulus": 18}, "values": {"bulk modulus": 284}, "minus_measured": {"bulk modulus": 2}}]}, "without_a_value": [{"methods": ["AFQMC on the volume, on r²SCAN in our DFT code"], "why": "Our set-up doesn't run it: As it's set up here, AFQMC walks closed shells at one k-point, so it takes only an insulator without moments, and this crystal isn't one."}], "notes_on_the_results": {"notes_on_several_methods": [{"methods": ["B3LYP", "HSE06", "HSE06+D3", "HSEsol", "PBE0", "r²SCAN0", "r²SCANh"], "note": "r²SCAN has next to no gap there, so that correction is rough."}]}}